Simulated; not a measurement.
{"formula": "C", "space_group": "Fd-3m", "property": "zero-point shift of the gap", "units": {"zero-point shift of the gap": "meV"}, "notes": ["The starting structure is a measured one from the Crystallography Open Database, with 2 atoms in the primitive cell.", "A method without structure_from relaxed the crystal itself. Its time sums all of its runs on this crystal, with any search of magnetic orders. A method with structure_from starts from that ground state, whose runs its time leaves out, and so does one with relaxed_again_from, which then relaxes the crystal by its own method. Runs on elements and free atoms, which many crystals share, are mostly left out too. Machines differ, so like runs' times can differ severalfold. K-points are counted before symmetry."], "measured": [{"quantity": "zero-point shift of the gap", "value": -338, "conditions": "from the gap's change with isotopic mass", "source": "quoted by Miglio et al., arXiv:2011.12765, 2020"}], "calculated": {"with the shift by vibrations": [{"method": "r²SCAN's harmonic phonons, and in part a learned potential's expansion of a structure that it relaxed and DFT didn't", "program": "VASP 6.6.1; our DFT code; the learned potential PET-OMAD; the learned potential PET-MAD", "structure_from": "r²SCAN", "calculation": "the gap with temperature", "values": {"zero-point shift of the gap": -365}, "minus_measured": {"zero-point shift of the gap": -27}, "vCPU_hours": 2.9, "longest_run": "VASP, r²SCAN Allen–Heine–Cardona gap renormalisation with its ground state and finite-displacement supercells (128 atoms, 1 k-point, 44×44×44 interpolated q-mesh of the 2-atom cell): 10 min on 16 vCPUs (AMD EPYC)"}]}}